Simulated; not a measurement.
{"formula": "IrAs2", "space_group": "P2_1/c", "property": "cell", "units": {"volume": "Å³ per atom", "a": "Å", "b": "Å", "c": "Å", "β": "degrees"}, "notes": ["The measured volume is a single paper's, mostly at room temperature, and other papers' can differ from it by 1 or 2%.", "A calculated cell leaves out zero-point and thermal expansion, unless its method names them.", "The starting structure is a measured one from the Crystallography Open Database, with 12 atoms in the primitive cell.", "The measured cell has been carried to the calculated one's setting, which needn't be its paper's.", "A method without structure_from relaxed the crystal itself. Its time sums all of its runs on this crystal, with any search of magnetic orders. A method with structure_from starts from that ground state, whose runs its time leaves out, and so does one with relaxed_again_from, which then relaxes the crystal by its own method. Runs on elements and free atoms, which many crystals share, are mostly left out too. Machines differ, so like runs' times can differ severalfold. K-points are counted before symmetry."], "measured": [{"quantity": "volume", "value": 17.34, "conditions": "at an unlisted temperature", "source": "Acta Chemica Scandinavica, 1971; COD 9009907"}, {"quantity": "a", "value": 6.055, "conditions": "at an unlisted temperature", "source": "Acta Chemica Scandinavica, 1971; COD 9009907"}, {"quantity": "b", "value": 6.072, "conditions": "at an unlisted temperature", "source": "Acta Chemica Scandinavica, 1971; COD 9009907"}, {"quantity": "c", "value": 6.159, "conditions": "at an unlisted temperature", "source": "Acta Chemica Scandinavica, 1971; COD 9009907"}, {"quantity": "β", "value": 113.2, "conditions": "at an unlisted temperature", "source": "Acta Chemica Scandinavica, 1971; COD 9009907"}], "calculated": {"the local density approximation": [{"method": "LDA", "program": "our DFT code", "values": {"volume": 17.11, "a": 6.024, "b": 6.041, "c": 6.135, "β": 113.14}, "minus_measured": {"volume": -0.23, "a": -0.031, "b": -0.031, "c": -0.024, "β": -0.06}, "volume_above_measured_percent": -1.4, "vCPU_hours": 0.25, "longest_run": "Our DFT code, LDA single point with band energies (12 atoms, 5×5×5 k-mesh, bands at 15 k-points): 30 s on 4 vCPUs (Intel Xeon)"}], "GGAs": [{"method": "AM05", "program": "VASP 6.6.1", "values": {"volume": 17.31, "a": 6.048, "b": 6.066, "c": 6.159, "β": 113.17}, "minus_measured": {"volume": -0.03, "a": -0.007, "b": -0.006, "c": 0.0, "β": -0.03}, "volume_above_measured_percent": -0.2}, {"method": "BLYP", "program": "our DFT code", "values": {"volume": 19.15, "a": 6.265, "b": 6.251, "c": 6.352, "β": 112.49}, "minus_measured": {"volume": 1.81, "a": 0.21, "b": 0.179, "c": 0.193, "β": -0.71}, "volume_above_measured_percent": 10.4, "vCPU_hours": 0.35, "longest_run": "Our DFT code, BLYP single point (12 atoms, 192 k-points): 30 s on 4 vCPUs (Intel Xeon)"}, {"method": "PBE", "program": "VASP 6.6.1", "values": {"volume": 18.05, "a": 6.137, "b": 6.145, "c": 6.24, "β": 112.99}, "minus_measured": {"volume": 0.71, "a": 0.082, "b": 0.073, "c": 0.081, "β": -0.21}, "volume_above_measured_percent": 4.1}, {"method": "PBE", "program": "our DFT code", "values": {"volume": 18.04, "a": 6.134, "b": 6.143, "c": 6.239, "β": 112.99}, "minus_measured": {"volume": 0.7, "a": 0.079, "b": 0.071, "c": 0.08, "β": -0.21}, "volume_above_measured_percent": 4.0, "vCPU_hours": 0.33, "longest_run": "Our DFT code, PBE single point with band energies (12 atoms, 5×5×5 k-mesh, bands at 46 k-points): 53 s on 4 vCPUs (Intel Xeon)"}, {"method": "PBEsol", "program": "our DFT code", "values": {"volume": 17.41, "a": 6.059, "b": 6.076, "c": 6.17, "β": 113.16}, "minus_measured": {"volume": 0.07, "a": 0.004, "b": 0.004, "c": 0.011, "β": -0.04}, "volume_above_measured_percent": 0.4, "vCPU_hours": 0.26, "longest_run": "Our DFT code, PBEsol single point with band energies (12 atoms, 5×5×5 k-mesh, bands at 78 k-points): 33 s on 4 vCPUs (Intel Xeon)"}, {"method": "PBEsol", "program": "VASP 6.6.1", "values": {"volume": 17.42, "a": 6.062, "b": 6.078, "c": 6.171, "β": 113.15}, "minus_measured": {"volume": 0.08, "a": 0.007, "b": 0.006, "c": 0.012, "β": -0.05}, "volume_above_measured_percent": 0.4}, {"method": "revPBE", "program": "our DFT code", "values": {"volume": 18.25, "a": 6.159, "b": 6.165, "c": 6.262, "β": 112.95}, "minus_measured": {"volume": 0.91, "a": 0.104, "b": 0.093, "c": 0.103, "β": -0.25}, "volume_above_measured_percent": 5.2, "vCPU_hours": 0.34, "longest_run": "Our DFT code, revPBE single point with band energies (12 atoms, 5×5×5 k-mesh, bands at 71 k-points): 48 s on 4 vCPUs (Intel Xeon)"}, {"method": "RPBE", "program": "our DFT code", "values": {"volume": 18.33, "a": 6.169, "b": 6.174, "c": 6.272, "β": 112.94}, "minus_measured": {"volume": 0.99, "a": 0.114, "b": 0.102, "c": 0.113, "β": -0.26}, "volume_above_measured_percent": 5.7, "vCPU_hours": 0.27, "longest_run": "Our DFT code, RPBE single point with band energies (12 atoms, 5×5×5 k-mesh, bands at 71 k-points): 36 s on 4 vCPUs (Intel Xeon)"}], "GGAs with dispersion forces": [{"method": "BEEF-vdW", "program": "VASP 6.6.1", "values": {"volume": 18.31, "a": 6.163, "b": 6.177, "c": 6.269, "β": 112.95}, "minus_measured": {"volume": 0.97, "a": 0.108, "b": 0.105, "c": 0.11, "β": -0.25}, "volume_above_measured_percent": 5.6}, {"method": "optB86b-vdW", "program": "VASP 6.6.1", "values": {"volume": 17.76, "a": 6.103, "b": 6.116, "c": 6.21, "β": 113.12}, "minus_measured": {"volume": 0.42, "a": 0.048, "b": 0.044, "c": 0.051, "β": -0.08}, "volume_above_measured_percent": 2.4}, {"method": "optB88-vdW", "program": "VASP 6.6.1", "values": {"volume": 18.15, "a": 6.15, "b": 6.154, "c": 6.25, "β": 112.98}, "minus_measured": {"volume": 0.81, "a": 0.095, "b": 0.082, "c": 0.091, "β": -0.22}, "volume_above_measured_percent": 4.6}, {"method": "PBE+D3", "program": "our DFT code", "values": {"volume": 17.49, "a": 6.066, "b": 6.09, "c": 6.179, "β": 113.16}, "minus_measured": {"volume": 0.15, "a": 0.011, "b": 0.018, "c": 0.02, "β": -0.04}, "volume_above_measured_percent": 0.8, "vCPU_hours": 0.29, "longest_run": "Our DFT code, PBE+D3 single point (12 atoms, 48 k-points, spin-polarised): 38 s on 4 vCPUs (Intel Xeon)"}, {"method": "rev-vdW-DF2", "program": "VASP 6.6.1", "values": {"volume": 17.84, "a": 6.112, "b": 6.123, "c": 6.218, "β": 113.1}, "minus_measured": {"volume": 0.5, "a": 0.057, "b": 0.051, "c": 0.059, "β": -0.1}, "volume_above_measured_percent": 2.9}, {"method": "revPBE+D3", "program": "our DFT code", "values": {"volume": 17.2, "a": 6.028, "b": 6.064, "c": 6.145, "β": 113.27}, "minus_measured": {"volume": -0.14, "a": -0.027, "b": -0.008, "c": -0.014, "β": 0.07}, "volume_above_measured_percent": -0.8, "vCPU_hours": 0.33, "longest_run": "Our DFT code, revPBE+D3 single point (12 atoms, 48 k-points, spin-polarised): 38 s on 4 vCPUs (Intel Xeon)"}, {"method": "rVV10", "program": "VASP 6.6.1", "values": {"volume": 18.71, "a": 6.208, "b": 6.218, "c": 6.312, "β": 112.89}, "minus_measured": {"volume": 1.37, "a": 0.153, "b": 0.146, "c": 0.153, "β": -0.31}, "volume_above_measured_percent": 7.9}, {"method": "vdW-DF-cx", "program": "VASP 6.6.1", "values": {"volume": 17.51, "a": 6.071, "b": 6.089, "c": 6.183, "β": 113.21}, "minus_measured": {"volume": 0.17, "a": 0.016, "b": 0.017, "c": 0.024, "β": 0.01}, "volume_above_measured_percent": 0.9}, {"method": "vdW-DF2", "program": "VASP 6.6.1", "values": {"volume": 20.01, "a": 6.355, "b": 6.346, "c": 6.444, "β": 112.49}, "minus_measured": {"volume": 2.67, "a": 0.3, "b": 0.274, "c": 0.285, "β": -0.71}, "volume_above_measured_percent": 15.4}, {"method": "vdW-DF3-opt2", "program": "VASP 6.6.1", "values": {"volume": 17.79, "a": 6.107, "b": 6.119, "c": 6.213, "β": 113.12}, "minus_measured": {"volume": 0.45, "a": 0.052, "b": 0.047, "c": 0.054, "β": -0.08}, "volume_above_measured_percent": 2.6}], "meta-GGAs": [{"method": "LAK", "program": "VASP 6.6.1", "values": {"volume": 18.25, "a": 6.156, "b": 6.161, "c": 6.247, "β": 112.49}, "minus_measured": {"volume": 0.91, "a": 0.101, "b": 0.089, "c": 0.088, "β": -0.71}, "volume_above_measured_percent": 5.2}, {"method": "MS2", "program": "VASP 6.6.1", "values": {"volume": 17.18, "a": 6.029, "b": 6.053, "c": 6.143, "β": 113.11}, "minus_measured": {"volume": -0.16, "a": -0.026, "b": -0.019, "c": -0.016, "β": -0.09}, "volume_above_measured_percent": -0.9}, {"method": "OFR2", "program": "VASP 6.6.1", "values": {"volume": 17.47, "a": 6.07, "b": 6.079, "c": 6.172, "β": 112.97}, "minus_measured": {"volume": 0.13, "a": 0.015, "b": 0.007, "c": 0.013, "β": -0.23}, "volume_above_measured_percent": 0.8}, {"method": "revTPSS", "program": "VASP 6.6.1", "values": {"volume": 17.39, "a": 6.056, "b": 6.085, "c": 6.172, "β": 113.41}, "minus_measured": {"volume": 0.05, "a": 0.001, "b": 0.013, "c": 0.013, "β": 0.21}, "volume_above_measured_percent": 0.3}, {"method": "r²SCAN", "program": "our DFT code", "values": {"volume": 17.64, "a": 6.09, "b": 6.097, "c": 6.189, "β": 112.89}, "minus_measured": {"volume": 0.3, "a": 0.035, "b": 0.025, "c": 0.03, "β": -0.31}, "volume_above_measured_percent": 1.7, "vCPU_hours": 0.31, "longest_run": "Our DFT code, r²SCAN single point (12 atoms, 180 k-points): 21 s on 4 vCPUs (AMD EPYC)"}, {"method": "r²SCAN", "program": "VASP 6.6.1", "values": {"volume": 17.64, "a": 6.091, "b": 6.097, "c": 6.19, "β": 112.92}, "minus_measured": {"volume": 0.3, "a": 0.036, "b": 0.025, "c": 0.031, "β": -0.28}, "volume_above_measured_percent": 1.7}, {"method": "r²SCAN", "program": "ABINIT 10.8.3", "values": {"volume": 17.65, "a": 6.091, "b": 6.097, "c": 6.191, "β": 112.91}, "minus_measured": {"volume": 0.31, "a": 0.036, "b": 0.025, "c": 0.032, "β": -0.29}, "volume_above_measured_percent": 1.8}, {"method": "r²SCAN+D3", "program": "our DFT code", "values": {"volume": 17.4, "a": 6.06, "b": 6.072, "c": 6.162, "β": 112.97}, "minus_measured": {"volume": 0.06, "a": 0.005, "b": 0.0, "c": 0.003, "β": -0.23}, "volume_above_measured_percent": 0.3, "vCPU_hours": 0.37, "longest_run": "Our DFT code, r²SCAN+D3 single point with band energies (12 atoms, 5×5×5 k-mesh, bands at 17 k-points): 56 s on 4 vCPUs (Intel Xeon)"}, {"method": "r²SCAN+D4", "program": "our DFT code", "values": {"volume": 17.46, "a": 6.067, "b": 6.078, "c": 6.169, "β": 112.95}, "minus_measured": {"volume": 0.12, "a": 0.012, "b": 0.006, "c": 0.01, "β": -0.25}, "volume_above_measured_percent": 0.7, "vCPU_hours": 0.4, "longest_run": "Our DFT code, r²SCAN+D4 single point (12 atoms, 180 k-points): 50 s on 4 vCPUs (Intel Xeon)"}, {"method": "r²SCAN+rVV10", "program": "our DFT code", "values": {"volume": 17.48, "a": 6.071, "b": 6.082, "c": 6.172, "β": 112.98}, "minus_measured": {"volume": 0.14, "a": 0.016, "b": 0.01, "c": 0.013, "β": -0.22}, "volume_above_measured_percent": 0.8, "vCPU_hours": 0.37, "longest_run": "Our DFT code, r²SCAN+rVV10 single point (12 atoms, 48 k-points, spin-polarised): 31 s on 4 vCPUs (Intel Xeon)"}, {"method": "r²SCAN-L", "program": "VASP 6.6.1", "values": {"volume": 18.01, "a": 6.131, "b": 6.14, "c": 6.231, "β": 112.88}, "minus_measured": {"volume": 0.67, "a": 0.076, "b": 0.068, "c": 0.072, "β": -0.32}, "volume_above_measured_percent": 3.8}, {"method": "SCAN", "program": "VASP 6.6.1", "values": {"volume": 17.34, "a": 6.051, "b": 6.062, "c": 6.155, "β": 112.78}, "minus_measured": {"volume": 0.0, "a": -0.004, "b": -0.01, "c": -0.004, "β": -0.42}, "volume_above_measured_percent": 0.0}], "hybrid functionals": [{"method": "B3LYP", "program": "our DFT code", "values": {"volume": 18.3, "a": 6.167, "b": 6.168, "c": 6.258, "β": 112.69}, "minus_measured": {"volume": 0.96, "a": 0.112, "b": 0.096, "c": 0.099, "β": -0.51}, "volume_above_measured_percent": 5.5, "vCPU_hours": 2.1, "longest_run": "Our DFT code, B3LYP single point (12 atoms, 40 k-points, spin-polarised): 2.0 min on 16 vCPUs (AMD EPYC)"}, {"method": "HSE06", "program": "our DFT code", "values": {"volume": 17.36, "a": 6.054, "b": 6.073, "c": 6.161, "β": 113.1}, "minus_measured": {"volume": 0.02, "a": -0.001, "b": 0.001, "c": 0.002, "β": -0.1}, "volume_above_measured_percent": 0.1, "vCPU_hours": 2.1, "longest_run": "Our DFT code, HSE06 single point (12 atoms, 40 k-points, spin-polarised): 3.0 min on 16 vCPUs (AMD EPYC)"}, {"method": "HSE06", "program": "VASP 6.6.1", "values": {"volume": 17.35, "a": 6.051, "b": 6.075, "c": 6.155, "β": 113.04}, "minus_measured": {"volume": 0.01, "a": -0.004, "b": 0.003, "c": -0.004, "β": -0.16}, "volume_above_measured_percent": 0.0}, {"method": "HSE06+D3", "program": "our DFT code", "values": {"volume": 16.76, "a": 5.977, "b": 6.012, "c": 6.093, "β": 113.27}, "minus_measured": {"volume": -0.58, "a": -0.078, "b": -0.06, "c": -0.066, "β": 0.07}, "volume_above_measured_percent": -3.4, "vCPU_hours": 1.7, "longest_run": "Our DFT code, HSE06+D3 single point (12 atoms, 40 k-points, spin-polarised): 95 s on 16 vCPUs (AMD EPYC)"}, {"method": "HSEsol", "program": "our DFT code", "values": {"volume": 17.02, "a": 6.013, "b": 6.035, "c": 6.122, "β": 113.17}, "minus_measured": {"volume": -0.32, "a": -0.042, "b": -0.037, "c": -0.037, "β": -0.03}, "volume_above_measured_percent": -1.9, "vCPU_hours": 4.0, "longest_run": "Our DFT code, HSEsol relaxation (12 atoms, 40 k-points, 6 steps): 5.1 min on 16 vCPUs (Intel Xeon)"}, {"method": "PBE0", "program": "our DFT code", "values": {"volume": 17.35, "a": 6.054, "b": 6.072, "c": 6.16, "β": 113.11}, "minus_measured": {"volume": 0.01, "a": -0.001, "b": 0.0, "c": 0.001, "β": -0.09}, "volume_above_measured_percent": 0.1, "vCPU_hours": 2.3, "longest_run": "Our DFT code, PBE0 single point (12 atoms, 40 k-points, spin-polarised): 2.8 min on 16 vCPUs (Intel Xeon)"}, {"method": "r²SCAN0", "program": "our DFT code", "values": {"volume": 17.17, "a": 6.033, "b": 6.049, "c": 6.134, "β": 113.03}, "minus_measured": {"volume": -0.17, "a": -0.022, "b": -0.023, "c": -0.025, "β": -0.17}, "volume_above_measured_percent": -1.0, "vCPU_hours": 3.5, "longest_run": "Our DFT code, r²SCAN0 single point (12 atoms, 40 k-points, spin-polarised): 6.8 min on 16 vCPUs (Intel Xeon)"}, {"method": "r²SCANh", "program": "our DFT code", "values": {"volume": 17.44, "a": 6.066, "b": 6.077, "c": 6.166, "β": 112.96}, "minus_measured": {"volume": 0.1, "a": 0.011, "b": 0.005, "c": 0.007, "β": -0.24}, "volume_above_measured_percent": 0.6, "vCPU_hours": 2.1, "longest_run": "Our DFT code, r²SCANh single point (12 atoms, 40 k-points, spin-polarised): 2.5 min on 16 vCPUs (Intel Xeon)"}]}}